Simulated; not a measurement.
{"formula": "GeTe", "space_group": "R3m", "property": "formation and cohesive energy", "units": {"formation energy": "eV per atom", "cohesive energy": "eV per atom"}, "notes": ["A measured enthalpy of formation is usually for about 298 K, and from the elements in their standard states. It includes zero-point motion and the heat that the compound and its elements take up from 0 K, which a calculated formation energy leaves out.", "The starting structure is a calculated one from the Materials Project, with 2 atoms in the primitive cell.", "A method without structure_from relaxed the crystal itself. Its time sums all of its runs on this crystal, with any search of magnetic orders. A method with structure_from starts from that ground state, whose runs its time leaves out, and so does one with relaxed_again_from, which then relaxes the crystal by its own method. Runs on elements and free atoms, which many crystals share, are mostly left out too. Machines differ, so like runs' times can differ severalfold. K-points are counted before symmetry."], "caution": "Some of these results are doubtful; see the notes after them.", "measured": [{"quantity": "enthalpy of formation", "value": -0.257, "conditions": "at 298 K, taken here to be of the form with space group R3m", "source": "quoted by Alakbarova et al., Physics and Chemistry of Solid State, 2022"}, {"quantity": "cohesive energy", "value": 3.27, "conditions": "as an enthalpy, which we made from the first enthalpy of formation above and the elements' measured enthalpies of atomisation at 298 K", "source": "for the elements, Cox et al., CODATA Key Values for Thermodynamics, 1989; Grønvold et al., The Actinide Chalcogenides, 1984, as quoted by Chandrasekharaiah and Margrave, J. Phys. Chem. Ref. Data 23, 499, 1994", "remark": "Vibrations, and the free atoms' spin–orbit coupling, usually put such a value below the cohesive energy that is calculated without them, most of all with light or with heavy elements."}], "calculated": {"the local density approximation": [{"method": "LDA", "program": "our DFT code", "notes": ["Its PAW files were made for PBE, and in tests two programs' LDA formation energies typically differed by 0.01 eV per atom, and by 0.02 in oxides."], "values": {"formation energy": -0.089}, "minus_measured": {"formation energy": 0.168}, "vCPU_hours": 0.031, "longest_run": "Our DFT code, LDA relaxation (2 atoms, 7×7×7 k-mesh, 9 steps): 5 s on 4 vCPUs (AMD EPYC)"}], "GGAs": [{"method": "AM05", "program": "VASP 6.6.1", "values": {"formation energy": -0.082}, "minus_measured": {"formation energy": 0.175}}, {"method": "BLYP", "program": "our DFT code", "caution": "Some of these results are doubtful; see the notes after them.", "values": {"formation energy": -0.096}, "minus_measured": {"formation energy": 0.161}, "vCPU_hours": 0.042, "longest_run": "Our DFT code, BLYP relaxation (2 atoms, 675 k-points, 7 steps): 7 s on 4 vCPUs (AMD EPYC)", "notes_on_the_results": {"notes": ["Its layers, chains or molecules are all but unbound in this functional, so its volume probably depends on where the relaxation stopped."]}}, {"method": "PBE", "program": "our DFT code", "values": {"formation energy": -0.092}, "minus_measured": {"formation energy": 0.165}, "vCPU_hours": 0.029, "longest_run": "Our DFT code, PBE relaxation (2 atoms, 9×9×9 k-mesh, 6 steps): 5 s on 4 vCPUs (AMD EPYC)"}, {"method": "PBEsol", "program": "our DFT code", "values": {"formation energy": -0.097}, "minus_measured": {"formation energy": 0.16}, "vCPU_hours": 0.032, "longest_run": "Our DFT code, PBEsol single point with band energies (2 atoms, 432 k-points, bands at 11 k-points): 6 s on 4 vCPUs (Intel Xeon)"}, {"method": "revPBE", "program": "our DFT code", "values": {"formation energy": -0.084}, "minus_measured": {"formation energy": 0.173}, "vCPU_hours": 0.034, "longest_run": "Our DFT code, revPBE relaxation (2 atoms, 9×9×9 k-mesh, 6 steps): 6 s on 4 vCPUs (AMD EPYC)"}, {"method": "RPBE", "program": "our DFT code", "values": {"formation energy": -0.069}, "minus_measured": {"formation energy": 0.188}, "vCPU_hours": 0.038, "longest_run": "Our DFT code, RPBE relaxation (2 atoms, 9×9×9 k-mesh, 6 steps): 6 s on 4 vCPUs (AMD EPYC)"}], "GGAs with dispersion forces": [{"method": "BEEF-vdW", "program": "VASP 6.6.1", "values": {"formation energy": -0.099}, "minus_measured": {"formation energy": 0.158}}, {"method": "optB86b-vdW", "program": "VASP 6.6.1", "values": {"formation energy": -0.104}, "minus_measured": {"formation energy": 0.153}}, {"method": "optB88-vdW", "program": "VASP 6.6.1", "values": {"formation energy": -0.109}, "minus_measured": {"formation energy": 0.148}}, {"method": "PBE+D3", "program": "our DFT code", "caution": "Some of these results are doubtful; see the notes after them.", "values": {"formation energy": -0.118}, "minus_measured": {"formation energy": 0.139}, "vCPU_hours": 0.039, "longest_run": "Our DFT code, PBE+D3 relaxation (2 atoms, 9×9×9 k-mesh, 6 steps): 6 s on 4 vCPUs (AMD EPYC)"}, {"method": "rev-vdW-DF2", "program": "VASP 6.6.1", "values": {"formation energy": -0.105}, "minus_measured": {"formation energy": 0.152}}, {"method": "rVV10", "program": "VASP 6.6.1", "values": {"formation energy": -0.124}, "minus_measured": {"formation energy": 0.133}}, {"method": "vdW-DF-cx", "program": "VASP 6.6.1", "values": {"formation energy": -0.104}, "minus_measured": {"formation energy": 0.153}}, {"method": "vdW-DF2", "program": "VASP 6.6.1", "values": {"formation energy": -0.156}, "minus_measured": {"formation energy": 0.101}}, {"method": "vdW-DF3-opt2", "program": "VASP 6.6.1", "values": {"formation energy": -0.106}, "minus_measured": {"formation energy": 0.151}}], "meta-GGAs": [{"method": "LAK", "program": "VASP 6.6.1", "values": {"formation energy": 0.027}, "minus_measured": {"formation energy": 0.284}}, {"method": "MS2", "program": "VASP 6.6.1", "values": {"formation energy": -0.06}, "minus_measured": {"formation energy": 0.197}}, {"method": "OFR2", "program": "VASP 6.6.1", "notes": ["In our tests this functional took one or more elements, which it isn't run on, to energies that seem too low by over 0.1 eV per atom. A compound could do the same."], "values": {"formation energy": -0.05}, "minus_measured": {"formation energy": 0.207}}, {"method": "revTPSS", "program": "VASP 6.6.1", "notes": ["In our tests this functional took one or more elements, which it isn't run on, to energies that seem too low by over 0.1 eV per atom. A compound could do the same."], "values": {"formation energy": -0.097}, "minus_measured": {"formation energy": 0.16}}, {"method": "r²SCAN", "program": "our DFT code", "values": {"formation energy": -0.03, "cohesive energy": 3.1}, "minus_measured": {"formation energy": 0.227, "cohesive energy": -0.17}, "vCPU_hours": 0.038, "longest_run": "Our DFT code, r²SCAN relaxation (2 atoms, 7×7×7 k-mesh, 7 steps): 6 s on 4 vCPUs (AMD EPYC)"}, {"method": "r²SCAN", "program": "VASP 6.6.1", "values": {"formation energy": -0.034, "cohesive energy": 3.1}, "minus_measured": {"formation energy": 0.223, "cohesive energy": -0.17}}, {"method": "r²SCAN+D4", "program": "our DFT code", "values": {"formation energy": -0.044}, "minus_measured": {"formation energy": 0.213}, "vCPU_hours": 0.049, "longest_run": "Our DFT code, r²SCAN+D4 relaxation (2 atoms, 9×9×9 k-mesh, 6 steps): 11 s on 4 vCPUs (Intel Xeon 6975P-C)"}, {"method": "r²SCAN+rVV10", "program": "our DFT code", "values": {"formation energy": -0.045, "cohesive energy": 3.33}, "minus_measured": {"formation energy": 0.212, "cohesive energy": 0.06}, "vCPU_hours": 0.054, "longest_run": "Our DFT code, r²SCAN+rVV10 single point with band energies (2 atoms, 432 k-points, bands at 249 k-points): 11 s on 4 vCPUs (Intel Xeon Platinum 8488C)"}, {"method": "SCAN", "program": "VASP 6.6.1", "values": {"formation energy": -0.045}, "minus_measured": {"formation energy": 0.212}}, {"method": "r²SCAN+rVV10, corrected for spin–orbit coupling", "program": "our DFT code", "structure_from": "r²SCAN+rVV10", "spin_orbit_shift_from": {"formation energy": "r²SCAN+rVV10+SOC in our DFT code"}, "values": {"formation energy": -0.038}, "minus_measured": {"formation energy": 0.219}, "vCPU_hours": 0.0089, "longest_run": "Our DFT code, r²SCAN+rVV10+SOC single point with band energies (2 atoms, 6×6×6 k-mesh, bands at 10 k-points): 8 s on 4 vCPUs (Intel Xeon Platinum 8259CL)"}, {"method": "r²SCAN, corrected for spin–orbit coupling", "program": "our DFT code", "structure_from": "r²SCAN", "spin_orbit_shift_from": {"formation energy": "r²SCAN+SOC in our DFT code"}, "values": {"formation energy": -0.023}, "minus_measured": {"formation energy": 0.234}, "vCPU_hours": 0.0056, "longest_run": "Our DFT code, r²SCAN+SOC single point with band energies (2 atoms, 6×6×6 k-mesh, bands at 11 k-points): 5 s on 4 vCPUs (AMD EPYC)"}], "hybrid functionals": [{"method": "B3LYP", "program": "our DFT code", "caution": "Some of these results are doubtful; see the notes after them.", "values": {"formation energy": -0.07}, "minus_measured": {"formation energy": 0.187}, "vCPU_hours": 0.89, "longest_run": "Our DFT code, B3LYP relaxation (2 atoms, 196 k-points, 38 steps): 1.7 min on 16 vCPUs (AMD EPYC)", "notes_on_the_results": {"notes": ["Its relaxation moved far from the starting structure, so its bonding may differ from the real crystal's.", "Its layers, chains or molecules are all but unbound in this functional, so its volume probably depends on where the relaxation stopped."]}}, {"method": "HSEsol", "program": "our DFT code", "values": {"formation energy": -0.06}, "minus_measured": {"formation energy": 0.197}, "vCPU_hours": 1.3, "longest_run": "Our DFT code, HSEsol relaxation (2 atoms, 196 k-points, 7 steps): 4.0 min on 16 vCPUs (Intel Xeon)"}, {"method": "PBE0", "program": "our DFT code", "values": {"formation energy": -0.046}, "minus_measured": {"formation energy": 0.211}, "vCPU_hours": 0.19, "longest_run": "Our DFT code, PBE0 relaxation (2 atoms, 196 k-points, 6 steps): 13 s on 16 vCPUs (AMD EPYC)"}, {"method": "r²SCAN0", "program": "our DFT code", "values": {"formation energy": 0.001}, "minus_measured": {"formation energy": 0.258}, "vCPU_hours": 0.19, "longest_run": "Our DFT code, r²SCAN0 relaxation (2 atoms, 196 k-points, 6 steps): 13 s on 16 vCPUs (AMD EPYC)"}, {"method": "r²SCANh", "program": "our DFT code", "values": {"formation energy": -0.018}, "minus_measured": {"formation energy": 0.239}, "vCPU_hours": 0.25, "longest_run": "Our DFT code, r²SCANh single point (2 atoms, 7×7×7 k-mesh): 25 s on 16 vCPUs (Intel Xeon)"}]}, "notes_on_the_results": {"notes_on_several_methods": [{"methods": ["PBE+D3", "revPBE+D3", "r²SCAN+D3", "HSE06+D3"], "note": "D3's coefficients change steeply with this crystal's size, which may have given it a false cell, energy, modulus or magnetic order."}]}}